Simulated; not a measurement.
{"formula": "HgCr2S4", "space_group": "Fd-3m", "property": "magnetic order and moments", "units": {"spin moment of Cr": "μB"}, "notes": ["A real order can be non-collinear, or repeat over a longer distance than any of the few arrangements that are calculated.", "An ordered moment that is measured by neutrons includes the orbital part, and in an antiferromagnet is lowered by zero-point fluctuations of the spins, while a calculated one is the spin within a sphere.", "An atom's calculated moment is the spin within a sphere whose radius is about 0.4 of its shortest bond. That isn't what is measured: in an ionic crystal it leaves out part of the ion's spin, a tenth in one test. So no difference from a measured moment is worked out.", "A calculated order is given here only by its sort, so an antiferromagnetic one may have another pattern than the measured one.", "A ground state's magnetic order is among collinear orders.", "A ground state's spin moment of Cr is of the spin within an atomic sphere.", "A hybrid's magnetic order is among a few collinear orders from r²SCAN's search.", "The starting structure is a calculated one from the Materials Project, with 14 atoms in the primitive cell.", "The ground states with a U are in PBE+U (U = 2.8 eV on Cr).", "Each ground state has the lowest of a few collinear magnetic orders, which needn't be the real crystal's.", "A method without structure_from relaxed the crystal itself. Its time sums all of its runs on this crystal, with any search of magnetic orders. A method with structure_from starts from that ground state, whose runs its time leaves out, and so does one with relaxed_again_from, which then relaxes the crystal by its own method. Runs on elements and free atoms, which many crystals share, are mostly left out too. Machines differ, so like runs' times can differ severalfold. K-points are counted before symmetry."], "notes_on_several_methods": [{"methods": ["AM05", "BLYP", "PBE", "PBEsol", "revPBE", "RPBE", "optB86b-vdW", "optB88-vdW", "PBE+D3", "rev-vdW-DF2", "revPBE+D3", "rVV10", "vdW-DF-cx", "vdW-DF2", "vdW-DF3-opt2", "OFR2", "revTPSS"], "note": "The ground state's runs didn't search the filling of the open d or f shell, so a state of lower energy, perhaps with a gap, may have been missed."}], "caution": "Some of these results are doubtful; see the notes after them.", "measured": [{"quantity": "magnetic order", "value": "antiferromagnetic", "conditions": "in a spiral pattern, from susceptibility and heat capacity, on a single crystal, at low temperature", "source": "Tsurkan et al., arXiv:cond-mat/0603348, 2006"}, {"quantity": "ordered moment of Cr", "value": 2.7, "conditions": "give or take 0.1, at 1.5 K, by neutron diffraction, on a powder", "source": "Chapon et al., arXiv:cond-mat/0608031, 2006"}], "calculated": {"the local density approximation": [{"method": "LDA", "program": "our DFT code", "values": {"magnetic order": "antiferromagnetic", "spin moment of Cr": 2.46}, "vCPU_hours": 1.1, "longest_run": "Our DFT code, LDA single point with band energies (28 atoms, 216 k-points, bands at 46 k-points, spin-polarised): 2.3 min on 16 vCPUs (Intel Xeon)"}], "GGAs": [{"method": "AM05", "program": "VASP 6.6.1", "qualified_as": {"magnetic order": "undecided"}, "values": {"magnetic order": "ferromagnetic", "spin moment of Cr": 2.66}}, {"method": "BLYP", "program": "our DFT code", "values": {"magnetic order": "ferromagnetic", "spin moment of Cr": 2.76}, "vCPU_hours": 1.5, "longest_run": "Our DFT code, BLYP relaxation (28 atoms, 216 k-points, spin-polarised, 4 steps): 3.6 min on 16 vCPUs (Intel Xeon)"}, {"method": "PBE", "program": "VASP 6.6.1", "values": {"magnetic order": "ferromagnetic", "spin moment of Cr": 2.71}}, {"method": "PBE", "program": "our DFT code", "values": {"magnetic order": "ferromagnetic", "spin moment of Cr": 2.71}, "vCPU_hours": 0.44, "longest_run": "Our DFT code, PBE single point (28 atoms, 64 k-points, spin-polarised, light settings): 32 s on 4 vCPUs (Intel Xeon)"}, {"method": "PBEsol", "program": "our DFT code", "qualified_as": {"magnetic order": "undecided"}, "values": {"magnetic order": "ferromagnetic", "spin moment of Cr": 2.64}, "vCPU_hours": 0.57, "longest_run": "Our DFT code, PBEsol single point (28 atoms, 64 k-points, spin-polarised, light settings): 29 s on 4 vCPUs (Intel Xeon)"}, {"method": "PBEsol", "program": "VASP 6.6.1", "qualified_as": {"magnetic order": "undecided"}, "values": {"magnetic order": "ferromagnetic", "spin moment of Cr": 2.64}}, {"method": "revPBE", "program": "our DFT code", "values": {"magnetic order": "ferromagnetic", "spin moment of Cr": 2.76}, "vCPU_hours": 0.66, "longest_run": "Our DFT code, revPBE single point (28 atoms, 256 k-points, spin-polarised): 48 s on 16 vCPUs (AMD EPYC)"}, {"method": "RPBE", "program": "our DFT code", "values": {"magnetic order": "ferromagnetic", "spin moment of Cr": 2.77}, "vCPU_hours": 0.75, "longest_run": "Our DFT code, RPBE single point (28 atoms, 64 k-points, spin-polarised, light settings): 37 s on 4 vCPUs (Intel Xeon)"}], "GGAs with dispersion forces": [{"method": "BEEF-vdW", "program": "VASP 6.6.1", "values": {"magnetic order": "ferromagnetic", "spin moment of Cr": 2.8}}, {"method": "optB86b-vdW", "program": "VASP 6.6.1", "values": {"magnetic order": "ferromagnetic", "spin moment of Cr": 2.7}}, {"method": "optB88-vdW", "program": "VASP 6.6.1", "values": {"magnetic order": "ferromagnetic", "spin moment of Cr": 2.72}}, {"method": "PBE+D3", "program": "our DFT code", "qualified_as": {"magnetic order": "undecided"}, "caution": "Some of these results are doubtful; see the notes after them.", "values": {"magnetic order": "ferromagnetic", "spin moment of Cr": 2.67}, "vCPU_hours": 0.67, "longest_run": "Our DFT code, PBE+D3 single point (28 atoms, 216 k-points, spin-polarised): 38 s on 16 vCPUs (AMD EPYC)"}, {"method": "rev-vdW-DF2", "program": "VASP 6.6.1", "qualified_as": {"magnetic order": "undecided"}, "values": {"magnetic order": "ferromagnetic", "spin moment of Cr": 2.7}}, {"method": "revPBE+D3", "program": "our DFT code", "qualified_as": {"magnetic order": "undecided"}, "caution": "Some of these results are doubtful; see the notes after them.", "values": {"magnetic order": "ferromagnetic", "spin moment of Cr": 2.69}, "vCPU_hours": 0.56, "longest_run": "Our DFT code, revPBE+D3 single point (28 atoms, 216 k-points, spin-polarised): 32 s on 16 vCPUs (Intel Xeon)"}, {"method": "rVV10", "program": "VASP 6.6.1", "qualified_as": {"magnetic order": "undecided"}, "values": {"magnetic order": "ferromagnetic", "spin moment of Cr": 2.69}}, {"method": "vdW-DF-cx", "program": "VASP 6.6.1", "values": {"magnetic order": "ferromagnetic", "spin moment of Cr": 2.69}}, {"method": "vdW-DF2", "program": "VASP 6.6.1", "qualified_as": {"magnetic order": "undecided"}, "values": {"magnetic order": "ferromagnetic", "spin moment of Cr": 2.77}}, {"method": "vdW-DF3-opt2", "program": "VASP 6.6.1", "qualified_as": {"magnetic order": "undecided"}, "values": {"magnetic order": "ferromagnetic", "spin moment of Cr": 2.69}}], "meta-GGAs": [{"method": "LAK", "program": "VASP 6.6.1", "values": {"magnetic order": "ferromagnetic", "spin moment of Cr": 2.84}}, {"method": "MS2", "program": "VASP 6.6.1", "values": {"magnetic order": "ferromagnetic", "spin moment of Cr": 2.69}}, {"method": "OFR2", "program": "VASP 6.6.1", "qualified_as": {"magnetic order": "undecided"}, "values": {"magnetic order": "ferromagnetic", "spin moment of Cr": 2.68}}, {"method": "revTPSS", "program": "VASP 6.6.1", "values": {"magnetic order": "ferromagnetic", "spin moment of Cr": 2.7}}, {"method": "r²SCAN", "program": "our DFT code", "values": {"magnetic order": "ferromagnetic", "spin moment of Cr": 2.8}, "vCPU_hours": 0.41, "longest_run": "Our DFT code, r²SCAN single point (28 atoms, 108 k-points, spin-polarised): 88 s on 4 vCPUs (Intel Xeon 6975P-C)"}, {"method": "r²SCAN", "program": "VASP 6.6.1", "values": {"magnetic order": "ferromagnetic", "spin moment of Cr": 2.79}}, {"method": "r²SCAN", "program": "ABINIT 10.8.3", "values": {"magnetic order": "ferromagnetic", "spin moment of Cr": 2.81}}, {"method": "r²SCAN+D3", "program": "our DFT code", "caution": "Some of these results are doubtful; see the notes after them.", "values": {"magnetic order": "ferromagnetic", "spin moment of Cr": 2.78}, "vCPU_hours": 0.44, "longest_run": "Our DFT code, r²SCAN+D3 single point (28 atoms, 32 k-points, spin-polarised, light settings): 31 s on 4 vCPUs (Intel Xeon)"}, {"method": "r²SCAN+D4", "program": "our DFT code", "values": {"magnetic order": "ferromagnetic", "spin moment of Cr": 2.78}, "vCPU_hours": 0.36, "longest_run": "Our DFT code, r²SCAN+D4 single point (28 atoms, 32 k-points, spin-polarised, light settings): 30 s on 4 vCPUs (Intel Xeon)"}, {"method": "r²SCAN+rVV10", "program": "our DFT code", "values": {"magnetic order": "ferromagnetic", "spin moment of Cr": 2.78}, "vCPU_hours": 0.57, "longest_run": "Our DFT code, r²SCAN+rVV10 single point (28 atoms, 32 k-points, spin-polarised, light settings): 32 s on 16 vCPUs (Intel Xeon)"}, {"method": "SCAN", "program": "VASP 6.6.1", "values": {"magnetic order": "ferromagnetic", "spin moment of Cr": 2.73}}], "functionals with a Hubbard U": [{"method": "PBE+U", "program": "our DFT code", "values": {"magnetic order": "ferromagnetic", "spin moment of Cr": 2.95}, "vCPU_hours": 0.82, "longest_run": "Our DFT code, PBE+U relaxation (28 atoms, 64 k-points, spin-polarised, 4 steps): 73 s on 16 vCPUs (Intel Xeon)"}, {"method": "PBEsol with its own U and V", "program": "our DFT code", "structure_from": "r²SCAN", "calculation": "linear response for U and V", "magnetic_order_of_its_ground_state": "ferromagnetic", "values": {"spin moment of Cr": 3.09}, "vCPU_hours": 0.48, "longest_run": "Our DFT code, PBEsol+U+V self-consistent Hubbard parameters by DFPT with ground states and bands (14 atoms, 2×2×2 k-mesh, 4-point q-mesh, spin-polarised): 1.8 min on 16 vCPUs (Intel Xeon)"}, {"method": "r²SCAN with its own U and V", "program": "our DFT code", "structure_from": "r²SCAN", "calculation": "linear response for U and V in r²SCAN", "magnetic_order_of_its_ground_state": "ferromagnetic", "values": {"spin moment of Cr": 3.08}, "vCPU_hours": 9.6, "longest_run": "Our DFT code, r²SCAN+U+V self-consistent Hubbard parameters by finite-difference linear response in the cell and a supercell, with ground states and bands (112 atoms, 1 k-point, spin-polarised): 9.6 min on 60 vCPUs (AMD EPYC)"}], "hybrid functionals": [{"method": "B3LYP", "program": "our DFT code", "values": {"magnetic order": "ferromagnetic", "spin moment of Cr": 2.87}, "vCPU_hours": 9.1, "longest_run": "Our DFT code, B3LYP relaxation (14 atoms, 4×4×4 k-mesh, spin-polarised, 5 steps): 12 min on 16 vCPUs (Intel Xeon)"}, {"method": "HSE06", "program": "our DFT code", "values": {"magnetic order": "ferromagnetic", "spin moment of Cr": 2.87}, "vCPU_hours": 5.4, "longest_run": "Our DFT code, HSE06 single point (28 atoms, 32 k-points, spin-polarised): 3.5 min on 32 vCPUs (AMD EPYC)"}, {"method": "HSE06+D3", "program": "our DFT code", "caution": "Some of these results are doubtful; see the notes after them.", "values": {"magnetic order": "ferromagnetic", "spin moment of Cr": 2.84}, "vCPU_hours": 6.2, "longest_run": "Our DFT code, HSE06+D3 single point (28 atoms, 32 k-points, spin-polarised): 3.5 min on 32 vCPUs (AMD EPYC)"}, {"method": "HSEsol", "program": "our DFT code", "values": {"magnetic order": "ferromagnetic", "spin moment of Cr": 2.83}, "vCPU_hours": 14, "longest_run": "Our DFT code, HSEsol relaxation (28 atoms, 32 k-points, spin-polarised, 5 steps): 11 min on 32 vCPUs (AMD EPYC)"}, {"method": "PBE0", "program": "our DFT code", "values": {"magnetic order": "ferromagnetic", "spin moment of Cr": 2.86}, "vCPU_hours": 8.2, "longest_run": "Our DFT code, PBE0 relaxation (14 atoms, 4×4×4 k-mesh, spin-polarised, 4 steps): 5.8 min on 16 vCPUs (Intel Xeon)"}, {"method": "r²SCAN0", "program": "our DFT code", "values": {"magnetic order": "ferromagnetic", "spin moment of Cr": 2.89}, "vCPU_hours": 6.8, "longest_run": "Our DFT code, r²SCAN0 single point (28 atoms, 32 k-points, spin-polarised): 4.0 min on 32 vCPUs (AMD EPYC)"}, {"method": "r²SCANh", "program": "our DFT code", "values": {"magnetic order": "ferromagnetic", "spin moment of Cr": 2.85}, "vCPU_hours": 6.4, "longest_run": "Our DFT code, r²SCANh single point (28 atoms, 32 k-points, spin-polarised): 5.3 min on 32 vCPUs (AMD EPYC)"}]}, "without_a_value": [{"methods": ["r²SCAN-L in VASP"], "why": "It gave no result. The electrons settled in another state when the bands were calculated."}], "notes_on_the_results": {"notes_on_several_methods": [{"methods": ["PBE+D3", "revPBE+D3", "r²SCAN+D3", "HSE06+D3"], "note": "D3's coefficients change steeply with this crystal's size, which may have given it a false cell, energy, modulus or magnetic order."}]}}